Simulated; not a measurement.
{"formula": "Mg2Cu", "space_group": "Fddd", "property": "cell", "units": {"volume": "Å³ per atom", "a": "Å", "b": "Å", "c": "Å"}, "notes": ["The measured volume is a single paper's, mostly at room temperature, and other papers' can differ from it by 1 or 2%.", "A calculated cell leaves out zero-point and thermal expansion, unless its method names them.", "The starting structure is a measured one from the Crystallography Open Database, with 12 atoms in the primitive cell.", "A method without structure_from relaxed the crystal itself. Its time sums all of its runs on this crystal, with any search of magnetic orders. A method with structure_from starts from that ground state, whose runs its time leaves out, and so does one with relaxed_again_from, which then relaxes the crystal by its own method. Runs on elements and free atoms, which many crystals share, are mostly left out too. Machines differ, so like runs' times can differ severalfold. K-points are counted before symmetry."], "measured": [{"quantity": "volume", "value": 18.22, "conditions": "at an unlisted temperature", "source": "Zeitschrift für Metallkunde 42, 321, 1951; COD 1525235"}, {"quantity": "a", "value": 5.284, "conditions": "at an unlisted temperature", "source": "Zeitschrift für Metallkunde 42, 321, 1951; COD 1525235"}, {"quantity": "b", "value": 9.07, "conditions": "at an unlisted temperature", "source": "Zeitschrift für Metallkunde 42, 321, 1951; COD 1525235"}, {"quantity": "c", "value": 18.25, "conditions": "at an unlisted temperature", "source": "Zeitschrift für Metallkunde 42, 321, 1951; COD 1525235"}], "calculated": {"learned potentials": [{"method": "MACE-MPA-0 (a learned potential that was trained on PBE), at its own relaxed structure and not DFT's", "program": "UPET 0.3.1; MACE 0.3.16; ASE 3.30", "calculation": "a look by learned potentials", "values": {"volume": 18.27}, "minus_measured": {"volume": 0.05}, "vCPU_hours": 0.62, "longest_run": "The learned potentials MACE-MPA-0, PET-MAD, PET-OMat and PET-OMATPES, relaxation in each (24 atoms): 34 s on 4 vCPUs (AMD EPYC)", "time_is_shared_with": ["PET-MAD", "PET-OMATPES", "PET-OMat"]}, {"method": "PET-MAD (a learned potential that was trained on r²SCAN), at its own relaxed structure and not DFT's", "program": "UPET 0.3.1; MACE 0.3.16; ASE 3.30", "calculation": "a look by learned potentials", "values": {"volume": 17.74}, "minus_measured": {"volume": -0.48}, "vCPU_hours": 0.62, "longest_run": "The learned potentials MACE-MPA-0, PET-MAD, PET-OMat and PET-OMATPES, relaxation in each (24 atoms): 34 s on 4 vCPUs (AMD EPYC)", "time_is_shared_with": ["PET-OMATPES", "PET-OMat", "MACE-MPA-0"]}, {"method": "PET-OMat (a learned potential that was trained on PBE), at its own relaxed structure and not DFT's", "program": "UPET 0.3.1; MACE 0.3.16; ASE 3.30", "calculation": "a look by learned potentials", "values": {"volume": 18.02}, "minus_measured": {"volume": -0.2}, "vCPU_hours": 0.62, "longest_run": "The learned potentials MACE-MPA-0, PET-MAD, PET-OMat and PET-OMATPES, relaxation in each (24 atoms): 34 s on 4 vCPUs (AMD EPYC)", "time_is_shared_with": ["PET-MAD", "PET-OMATPES", "MACE-MPA-0"]}, {"method": "PET-OMATPES (a learned potential that was trained on r²SCAN), at its own relaxed structure and not DFT's", "program": "UPET 0.3.1; MACE 0.3.16; ASE 3.30", "calculation": "a look by learned potentials", "values": {"volume": 17.7}, "minus_measured": {"volume": -0.52}, "vCPU_hours": 0.62, "longest_run": "The learned potentials MACE-MPA-0, PET-MAD, PET-OMat and PET-OMATPES, relaxation in each (24 atoms): 34 s on 4 vCPUs (AMD EPYC)", "time_is_shared_with": ["PET-MAD", "PET-OMat", "MACE-MPA-0"]}], "the local density approximation": [{"method": "LDA", "program": "our DFT code", "values": {"volume": 16.84, "a": 5.141, "b": 8.797, "c": 17.876}, "minus_measured": {"volume": -1.38, "a": -0.143, "b": -0.273, "c": -0.374}, "volume_above_measured_percent": -7.6, "vCPU_hours": 0.36, "longest_run": "Our DFT code, LDA single point (12 atoms, 448 k-points): 38 s on 4 vCPUs (Intel Xeon)"}], "GGAs": [{"method": "AM05", "program": "VASP 6.6.1", "values": {"volume": 17.71, "a": 5.23, "b": 8.928, "c": 18.206}, "minus_measured": {"volume": -0.51, "a": -0.054, "b": -0.142, "c": -0.044}, "volume_above_measured_percent": -2.8}, {"method": "BLYP", "program": "our DFT code", "values": {"volume": 18.69, "a": 5.315, "b": 9.182, "c": 18.381}, "minus_measured": {"volume": 0.47, "a": 0.031, "b": 0.112, "c": 0.131}, "volume_above_measured_percent": 2.6, "vCPU_hours": 0.26, "longest_run": "Our DFT code, BLYP single point (12 atoms, 160 k-points, spin-polarised, light settings): 23 s on 4 vCPUs (Intel Xeon)"}, {"method": "PBE", "program": "VASP 6.6.1", "values": {"volume": 18.22, "a": 5.28, "b": 9.031, "c": 18.344}, "minus_measured": {"volume": 0.0, "a": -0.004, "b": -0.039, "c": 0.094}, "volume_above_measured_percent": 0.0}, {"method": "PBE", "program": "our DFT code", "values": {"volume": 18.22, "a": 5.278, "b": 9.045, "c": 18.324}, "minus_measured": {"volume": 0.0, "a": -0.006, "b": -0.025, "c": 0.074}, "volume_above_measured_percent": 0.0, "vCPU_hours": 0.2, "longest_run": "Our DFT code, PBE single point (12 atoms, 48 k-points, spin-polarised): 23 s on 4 vCPUs (Intel Xeon)"}, {"method": "PBEsol", "program": "our DFT code", "values": {"volume": 17.6, "a": 5.216, "b": 8.922, "c": 18.153}, "minus_measured": {"volume": -0.62, "a": -0.068, "b": -0.148, "c": -0.097}, "volume_above_measured_percent": -3.4, "vCPU_hours": 0.29, "longest_run": "Our DFT code, PBEsol single point with band energies (12 atoms, 256 k-points, bands at 184 k-points): 24 s on 16 vCPUs (Intel Xeon)"}, {"method": "PBEsol", "program": "VASP 6.6.1", "values": {"volume": 17.62, "a": 5.225, "b": 8.917, "c": 18.15}, "minus_measured": {"volume": -0.6, "a": -0.059, "b": -0.153, "c": -0.1}, "volume_above_measured_percent": -3.3}, {"method": "revPBE", "program": "our DFT code", "values": {"volume": 18.74, "a": 5.327, "b": 9.133, "c": 18.495}, "minus_measured": {"volume": 0.52, "a": 0.043, "b": 0.063, "c": 0.245}, "volume_above_measured_percent": 2.9, "vCPU_hours": 0.23, "longest_run": "Our DFT code, revPBE single point (12 atoms, 189 k-points, spin-polarised, light settings): 23 s on 4 vCPUs (Intel Xeon)"}, {"method": "RPBE", "program": "our DFT code", "values": {"volume": 18.9, "a": 5.341, "b": 9.158, "c": 18.545}, "minus_measured": {"volume": 0.68, "a": 0.057, "b": 0.088, "c": 0.295}, "volume_above_measured_percent": 3.7, "vCPU_hours": 0.19, "longest_run": "Our DFT code, RPBE single point (12 atoms, 48 k-points, spin-polarised): 23 s on 4 vCPUs (Intel Xeon)"}], "GGAs with dispersion forces": [{"method": "BEEF-vdW", "program": "VASP 6.6.1", "values": {"volume": 18.61, "a": 5.313, "b": 9.113, "c": 18.444}, "minus_measured": {"volume": 0.39, "a": 0.029, "b": 0.043, "c": 0.194}, "volume_above_measured_percent": 2.1}, {"method": "optB86b-vdW", "program": "VASP 6.6.1", "values": {"volume": 17.9, "a": 5.245, "b": 8.985, "c": 18.231}, "minus_measured": {"volume": -0.32, "a": -0.039, "b": -0.085, "c": -0.019}, "volume_above_measured_percent": -1.8}, {"method": "optB88-vdW", "program": "VASP 6.6.1", "values": {"volume": 18.01, "a": 5.256, "b": 9.023, "c": 18.228}, "minus_measured": {"volume": -0.21, "a": -0.028, "b": -0.047, "c": -0.022}, "volume_above_measured_percent": -1.2}, {"method": "PBE+D3", "program": "our DFT code", "values": {"volume": 17.18, "a": 5.169, "b": 8.859, "c": 18.007}, "minus_measured": {"volume": -1.04, "a": -0.115, "b": -0.211, "c": -0.243}, "volume_above_measured_percent": -5.7, "vCPU_hours": 0.35, "longest_run": "Our DFT code, PBE+D3 single point (12 atoms, 448 k-points): 38 s on 4 vCPUs (Intel Xeon)"}, {"method": "rev-vdW-DF2", "program": "VASP 6.6.1", "values": {"volume": 17.95, "a": 5.25, "b": 8.995, "c": 18.245}, "minus_measured": {"volume": -0.27, "a": -0.034, "b": -0.075, "c": -0.005}, "volume_above_measured_percent": -1.5}, {"method": "revPBE+D3", "program": "our DFT code", "values": {"volume": 16.73, "a": 5.119, "b": 8.781, "c": 17.86}, "minus_measured": {"volume": -1.49, "a": -0.165, "b": -0.289, "c": -0.39}, "volume_above_measured_percent": -8.2, "vCPU_hours": 0.25, "longest_run": "Our DFT code, revPBE+D3 single point (12 atoms, 448 k-points): 38 s on 4 vCPUs (Intel Xeon)"}, {"method": "rVV10", "program": "VASP 6.6.1", "values": {"volume": 18.19, "a": 5.268, "b": 9.037, "c": 18.338}, "minus_measured": {"volume": -0.03, "a": -0.016, "b": -0.033, "c": 0.088}, "volume_above_measured_percent": -0.2}, {"method": "vdW-DF-cx", "program": "VASP 6.6.1", "values": {"volume": 17.89, "a": 5.247, "b": 8.975, "c": 18.239}, "minus_measured": {"volume": -0.33, "a": -0.037, "b": -0.095, "c": -0.011}, "volume_above_measured_percent": -1.8}, {"method": "vdW-DF2", "program": "VASP 6.6.1", "values": {"volume": 18.93, "a": 5.338, "b": 9.206, "c": 18.495}, "minus_measured": {"volume": 0.71, "a": 0.054, "b": 0.136, "c": 0.245}, "volume_above_measured_percent": 3.9}, {"method": "vdW-DF3-opt2", "program": "VASP 6.6.1", "values": {"volume": 17.84, "a": 5.24, "b": 8.978, "c": 18.208}, "minus_measured": {"volume": -0.38, "a": -0.044, "b": -0.092, "c": -0.042}, "volume_above_measured_percent": -2.1}], "meta-GGAs": [{"method": "LAK", "program": "VASP 6.6.1", "values": {"volume": 18.09, "a": 5.251, "b": 9.025, "c": 18.321}, "minus_measured": {"volume": -0.13, "a": -0.033, "b": -0.045, "c": 0.071}, "volume_above_measured_percent": -0.7}, {"method": "MS2", "program": "VASP 6.6.1", "values": {"volume": 17.67, "a": 5.229, "b": 8.926, "c": 18.175}, "minus_measured": {"volume": -0.55, "a": -0.055, "b": -0.144, "c": -0.075}, "volume_above_measured_percent": -3.0}, {"method": "OFR2", "program": "VASP 6.6.1", "values": {"volume": 17.36, "a": 5.192, "b": 8.877, "c": 18.079}, "minus_measured": {"volume": -0.86, "a": -0.092, "b": -0.193, "c": -0.171}, "volume_above_measured_percent": -4.7}, {"method": "revTPSS", "program": "VASP 6.6.1", "values": {"volume": 17.69, "a": 5.232, "b": 8.921, "c": 18.189}, "minus_measured": {"volume": -0.53, "a": -0.052, "b": -0.149, "c": -0.061}, "volume_above_measured_percent": -2.9}, {"method": "r²SCAN", "program": "our DFT code", "values": {"volume": 17.74, "a": 5.221, "b": 8.96, "c": 18.2}, "minus_measured": {"volume": -0.48, "a": -0.063, "b": -0.11, "c": -0.05}, "volume_above_measured_percent": -2.7, "vCPU_hours": 0.33, "longest_run": "Our DFT code, r²SCAN single point (12 atoms, 189 k-points, spin-polarised, light settings): 30 s on 4 vCPUs (Intel Xeon)"}, {"method": "r²SCAN", "program": "VASP 6.6.1", "values": {"volume": 17.65, "a": 5.219, "b": 8.943, "c": 18.151}, "minus_measured": {"volume": -0.57, "a": -0.065, "b": -0.127, "c": -0.099}, "volume_above_measured_percent": -3.1}, {"method": "r²SCAN", "program": "ABINIT 10.8.3", "values": {"volume": 17.79, "a": 5.226, "b": 8.967, "c": 18.22}, "minus_measured": {"volume": -0.43, "a": -0.058, "b": -0.103, "c": -0.03}, "volume_above_measured_percent": -2.4}, {"method": "r²SCAN+D3", "program": "our DFT code", "values": {"volume": 17.27, "a": 5.174, "b": 8.88, "c": 18.044}, "minus_measured": {"volume": -0.95, "a": -0.11, "b": -0.19, "c": -0.206}, "volume_above_measured_percent": -5.2, "vCPU_hours": 0.29, "longest_run": "Our DFT code, r²SCAN+D3 single point (12 atoms, 189 k-points, spin-polarised, light settings): 27 s on 4 vCPUs (Intel Xeon)"}, {"method": "r²SCAN+D4", "program": "our DFT code", "values": {"volume": 17.58, "a": 5.205, "b": 8.935, "c": 18.149}, "minus_measured": {"volume": -0.64, "a": -0.079, "b": -0.135, "c": -0.101}, "volume_above_measured_percent": -3.5, "vCPU_hours": 0.24, "longest_run": "Our DFT code, r²SCAN+D4 single point (12 atoms, 189 k-points, spin-polarised, light settings): 29 s on 4 vCPUs (Intel Xeon)"}, {"method": "r²SCAN+rVV10", "program": "our DFT code", "values": {"volume": 17.6, "a": 5.207, "b": 8.934, "c": 18.158}, "minus_measured": {"volume": -0.62, "a": -0.077, "b": -0.136, "c": -0.092}, "volume_above_measured_percent": -3.4, "vCPU_hours": 0.33, "longest_run": "Our DFT code, r²SCAN+rVV10 single point (12 atoms, 48 k-points, spin-polarised): 28 s on 4 vCPUs (Intel Xeon)"}, {"method": "SCAN", "program": "VASP 6.6.1", "values": {"volume": 17.48, "a": 5.2, "b": 8.941, "c": 18.048}, "minus_measured": {"volume": -0.74, "a": -0.084, "b": -0.129, "c": -0.202}, "volume_above_measured_percent": -4.1}], "hybrid functionals": [{"method": "B3LYP", "program": "our DFT code", "values": {"volume": 18.47, "a": 5.299, "b": 9.135, "c": 18.313}, "minus_measured": {"volume": 0.25, "a": 0.015, "b": 0.065, "c": 0.063}, "volume_above_measured_percent": 1.3, "vCPU_hours": 1.9, "longest_run": "Our DFT code, B3LYP relaxation (12 atoms, 75 k-points, 4 steps): 5.6 min on 16 vCPUs (AMD EPYC)"}, {"method": "HSE06", "program": "our DFT code", "values": {"volume": 18.25, "a": 5.282, "b": 9.071, "c": 18.289}, "minus_measured": {"volume": 0.03, "a": -0.002, "b": 0.001, "c": 0.039}, "volume_above_measured_percent": 0.2, "vCPU_hours": 1.7, "longest_run": "Our DFT code, HSE06 relaxation (12 atoms, 75 k-points, 4 steps): 4.8 min on 16 vCPUs (AMD EPYC)"}, {"method": "HSE06+D3", "program": "our DFT code", "values": {"volume": 16.95, "a": 5.152, "b": 8.84, "c": 17.86}, "minus_measured": {"volume": -1.27, "a": -0.132, "b": -0.23, "c": -0.39}, "volume_above_measured_percent": -7.0, "vCPU_hours": 1.2, "longest_run": "Our DFT code, HSE06+D3 relaxation (12 atoms, 75 k-points, 4 steps): 3.4 min on 16 vCPUs (AMD EPYC)"}, {"method": "HSEsol", "program": "our DFT code", "values": {"volume": 17.78, "a": 5.237, "b": 8.983, "c": 18.146}, "minus_measured": {"volume": -0.44, "a": -0.047, "b": -0.087, "c": -0.104}, "volume_above_measured_percent": -2.4, "vCPU_hours": 1.0, "longest_run": "Our DFT code, HSEsol relaxation (12 atoms, 75 k-points, 4 steps): 2.5 min on 16 vCPUs (AMD EPYC)"}, {"method": "PBE0", "program": "our DFT code", "values": {"volume": 18.22, "a": 5.278, "b": 9.064, "c": 18.279}, "minus_measured": {"volume": 0.0, "a": -0.006, "b": -0.006, "c": 0.029}, "volume_above_measured_percent": 0.0, "vCPU_hours": 1.2, "longest_run": "Our DFT code, PBE0 relaxation (12 atoms, 75 k-points, 4 steps): 3.4 min on 16 vCPUs (AMD EPYC)"}, {"method": "r²SCAN0", "program": "our DFT code", "values": {"volume": 17.91, "a": 5.247, "b": 9.011, "c": 18.179}, "minus_measured": {"volume": -0.31, "a": -0.037, "b": -0.059, "c": -0.071}, "volume_above_measured_percent": -1.7, "vCPU_hours": 1.0, "longest_run": "Our DFT code, r²SCAN0 relaxation (12 atoms, 75 k-points, 4 steps): 2.5 min on 16 vCPUs (AMD EPYC)"}, {"method": "r²SCANh", "program": "our DFT code", "values": {"volume": 17.8, "a": 5.237, "b": 8.987, "c": 18.156}, "minus_measured": {"volume": -0.42, "a": -0.047, "b": -0.083, "c": -0.094}, "volume_above_measured_percent": -2.3, "vCPU_hours": 1.4, "longest_run": "Our DFT code, r²SCANh relaxation (12 atoms, 75 k-points, 4 steps): 3.9 min on 16 vCPUs (Intel Xeon)"}]}, "without_a_value": [{"methods": ["r²SCAN-L in VASP"], "why": "It gave no result. The electrons did not reach self-consistency."}]}